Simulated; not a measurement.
{"formula": "Co2TiGa", "space_group": "Fm-3m", "property": "formation and cohesive energy", "units": {"formation energy": "eV per atom", "cohesive energy": "eV per atom"}, "notes": ["A measured enthalpy of formation is usually for about 298 K, and from the elements in their standard states. It includes zero-point motion and the heat that the compound and its elements take up from 0 K, which a calculated formation energy leaves out.", "The measured volume is a single paper's, mostly at room temperature, and other papers' can differ from it by 1 or 2%.", "The starting structure is a measured one from the Crystallography Open Database, with 4 atoms in the primitive cell.", "Each ground state has the lowest of a few collinear magnetic orders, which needn't be the real crystal's.", "A method without structure_from relaxed the crystal itself. Its time sums all of its runs on this crystal, with any search of magnetic orders. A method with structure_from starts from that ground state, whose runs its time leaves out, and so does one with relaxed_again_from, which then relaxes the crystal by its own method. Runs on elements and free atoms, which many crystals share, are mostly left out too. Machines differ, so like runs' times can differ severalfold. K-points are counted before symmetry."], "measured": [{"quantity": "enthalpy of formation", "value": -0.562, "conditions": "give or take 0.027, at 298 K, by direct synthesis calorimetry, taken here to be of the form with space group Fm-3m", "source": "Yin et al., 2013"}, {"quantity": "cohesive energy", "value": 4.71, "conditions": "as an enthalpy, which we made from the first enthalpy of formation above and the elements' measured enthalpies of atomisation at 298 K", "source": "for the elements, McBride et al., NASA Glenn Coefficients for Calculating Thermodynamic Properties of Individual Species, 2002; Cox et al., CODATA Key Values for Thermodynamics, 1989", "remark": "Vibrations, and the free atoms' spin–orbit coupling, usually put such a value below the cohesive energy that is calculated without them, most of all with light or with heavy elements."}], "calculated": {"learned potentials": [{"method": "MACE-MPA-0 (a learned potential that was trained on PBE), at its own relaxed structure and not DFT's", "program": "UPET 0.3.1; MACE 0.3.16; ASE 3.30", "values": {"formation energy": -0.528}, "minus_measured": {"formation energy": 0.034}, "vCPU_hours": 0.31, "longest_run": "The learned potentials MACE-MPA-0, PET-MAD, PET-OMat and PET-OMATPES, relaxation in each (2 atoms): 41 s on 4 vCPUs (AMD EPYC)", "time_is_shared_with": ["PET-OMATPES", "PET-OMat"]}, {"method": "PET-OMat (a learned potential that was trained on PBE), at its own relaxed structure and not DFT's", "program": "UPET 0.3.1; MACE 0.3.16; ASE 3.30", "values": {"formation energy": -0.521}, "minus_measured": {"formation energy": 0.041}, "vCPU_hours": 0.31, "longest_run": "The learned potentials MACE-MPA-0, PET-MAD, PET-OMat and PET-OMATPES, relaxation in each (2 atoms): 41 s on 4 vCPUs (AMD EPYC)", "time_is_shared_with": ["PET-OMATPES", "MACE-MPA-0"]}, {"method": "PET-OMATPES (a learned potential that was trained on r²SCAN), at its own relaxed structure and not DFT's", "program": "UPET 0.3.1; MACE 0.3.16; ASE 3.30", "notes": ["In our tests against r²SCAN, PET-OMATPES's formation energies were typically 0.1 eV too low for each Co (with a scatter of 0.1)."], "values": {"formation energy": -0.513}, "minus_measured": {"formation energy": 0.049}, "vCPU_hours": 0.31, "longest_run": "The learned potentials MACE-MPA-0, PET-MAD, PET-OMat and PET-OMATPES, relaxation in each (2 atoms): 41 s on 4 vCPUs (AMD EPYC)", "time_is_shared_with": ["PET-OMat", "MACE-MPA-0"]}], "the local density approximation": [{"method": "LDA", "program": "our DFT code", "notes": ["Its PAW files were made for PBE, and in tests two programs' LDA formation energies typically differed by 0.01 eV per atom, and by 0.02 in oxides."], "values": {"formation energy": -0.601}, "minus_measured": {"formation energy": -0.039}, "volume_above_measured_percent": -8.0, "magnetic_order": "ferromagnetic, undecided", "vCPU_hours": 0.62, "longest_run": "Our DFT code, LDA single point (8 atoms, 432 k-points, spin-polarised, light settings): 55 s on 4 vCPUs (Intel Xeon)"}], "GGAs": [{"method": "AM05", "program": "VASP 6.6.1", "values": {"formation energy": -0.565}, "minus_measured": {"formation energy": -0.003}, "volume_above_measured_percent": -5.1, "magnetic_order": "ferromagnetic"}, {"method": "BLYP", "program": "our DFT code", "values": {"formation energy": -0.438}, "minus_measured": {"formation energy": 0.124}, "volume_above_measured_percent": 3.3, "magnetic_order": "ferromagnetic", "vCPU_hours": 1.0, "longest_run": "Our DFT code, BLYP single point (8 atoms, 2,048 k-points, spin-polarised): 66 s on 4 vCPUs (Intel Xeon)"}, {"method": "PBE", "program": "VASP 6.6.1", "values": {"formation energy": -0.517}, "minus_measured": {"formation energy": 0.045}, "volume_above_measured_percent": -0.7, "magnetic_order": "ferromagnetic"}, {"method": "PBE", "program": "our DFT code", "values": {"formation energy": -0.516}, "minus_measured": {"formation energy": 0.046}, "volume_above_measured_percent": -0.7, "magnetic_order": "ferromagnetic", "vCPU_hours": 0.77, "longest_run": "Our DFT code, PBE single point (8 atoms, 2,048 k-points, spin-polarised): 77 s on 4 vCPUs (Intel Xeon)"}, {"method": "PBEsol", "program": "our DFT code", "values": {"formation energy": -0.563}, "minus_measured": {"formation energy": -0.001}, "volume_above_measured_percent": -4.8, "magnetic_order": "ferromagnetic", "vCPU_hours": 0.57, "longest_run": "Our DFT code, PBEsol single point (16 atoms, 216 k-points, spin-polarised, light settings): 96 s on 4 vCPUs (Intel Xeon)"}, {"method": "PBEsol", "program": "VASP 6.6.1", "values": {"formation energy": -0.562}, "minus_measured": {"formation energy": 0.0}, "volume_above_measured_percent": -4.7, "magnetic_order": "ferromagnetic"}, {"method": "revPBE", "program": "our DFT code", "values": {"formation energy": -0.492}, "minus_measured": {"formation energy": 0.07}, "volume_above_measured_percent": 1.1, "magnetic_order": "ferromagnetic", "vCPU_hours": 1.2, "longest_run": "Our DFT code, revPBE relaxation (16 atoms, 1,024 k-points, spin-polarised, 4 steps): 81 s on 16 vCPUs (Intel Xeon)"}, {"method": "RPBE", "program": "our DFT code", "values": {"formation energy": -0.482}, "minus_measured": {"formation energy": 0.08}, "volume_above_measured_percent": 1.9, "magnetic_order": "ferromagnetic", "vCPU_hours": 0.49, "longest_run": "Our DFT code, RPBE single point (8 atoms, 2,048 k-points, spin-polarised): 66 s on 4 vCPUs (Intel Xeon)"}], "GGAs with dispersion forces": [{"method": "BEEF-vdW", "program": "VASP 6.6.1", "values": {"formation energy": -0.483}, "minus_measured": {"formation energy": 0.079}, "volume_above_measured_percent": 0.4, "magnetic_order": "ferromagnetic, undecided"}, {"method": "optB86b-vdW", "program": "VASP 6.6.1", "values": {"formation energy": -0.535}, "minus_measured": {"formation energy": 0.027}, "volume_above_measured_percent": -3.0, "magnetic_order": "ferromagnetic"}, {"method": "optB88-vdW", "program": "VASP 6.6.1", "values": {"formation energy": -0.517}, "minus_measured": {"formation energy": 0.045}, "volume_above_measured_percent": -1.5, "magnetic_order": "ferromagnetic"}, {"method": "PBE+D3", "program": "our DFT code", "values": {"formation energy": -0.575}, "minus_measured": {"formation energy": -0.013}, "volume_above_measured_percent": -4.2, "magnetic_order": "ferromagnetic", "vCPU_hours": 0.86, "longest_run": "Our DFT code, PBE+D3 single point (8 atoms, 2,048 k-points, spin-polarised): 72 s on 4 vCPUs (Intel Xeon)"}, {"method": "rev-vdW-DF2", "program": "VASP 6.6.1", "values": {"formation energy": -0.53}, "minus_measured": {"formation energy": 0.032}, "volume_above_measured_percent": -2.7, "magnetic_order": "ferromagnetic"}, {"method": "revPBE+D3", "program": "our DFT code", "values": {"formation energy": -0.606}, "minus_measured": {"formation energy": -0.044}, "volume_above_measured_percent": -5.6, "magnetic_order": "ferromagnetic", "vCPU_hours": 0.75, "longest_run": "Our DFT code, revPBE+D3 relaxation (16 atoms, 1,024 k-points, spin-polarised, 5 steps): 43 s on 16 vCPUs (AMD EPYC)"}, {"method": "rVV10", "program": "VASP 6.6.1", "values": {"formation energy": -0.494}, "minus_measured": {"formation energy": 0.068}, "volume_above_measured_percent": 0.5, "magnetic_order": "ferromagnetic"}, {"method": "vdW-DF-cx", "program": "VASP 6.6.1", "values": {"formation energy": -0.552}, "minus_measured": {"formation energy": 0.01}, "volume_above_measured_percent": -4.2, "magnetic_order": "ferromagnetic"}, {"method": "vdW-DF2", "program": "VASP 6.6.1", "values": {"formation energy": -0.4}, "minus_measured": {"formation energy": 0.162}, "volume_above_measured_percent": 5.7, "magnetic_order": "ferromagnetic"}, {"method": "vdW-DF3-opt2", "program": "VASP 6.6.1", "values": {"formation energy": -0.534}, "minus_measured": {"formation energy": 0.028}, "volume_above_measured_percent": -3.1, "magnetic_order": "ferromagnetic"}, {"method": "BEEF-vdW, with its ensemble's spread", "program": "VASP 6.6.1", "relaxed_again_from": "r²SCAN", "magnetic_order_of_its_ground_state": "antiferromagnetic", "uncertainty_of_the_calculation": {"formation energy": 0.05}, "values": {"formation energy": -0.481}, "minus_measured": {"formation energy": 0.081}}], "meta-GGAs": [{"method": "LAK", "program": "VASP 6.6.1", "values": {"formation energy": -0.411}, "minus_measured": {"formation energy": 0.151}, "volume_above_measured_percent": 4.5, "magnetic_order": "antiferromagnetic", "notes_on_the_results": {"notes": ["Its formation energy is from ferromagnetic fcc Co (space group Fm-3m; LAK puts this form 66 meV per atom lower than hcp Co), ω-Ti (space group P6/mmm, ferrimagnetic in LAK, unlike the real metal; LAK puts this form 16 meV per atom lower than hcp Ti) and α-Ga (space group Cmce)."]}}, {"method": "MS2", "program": "VASP 6.6.1", "notes": ["In our tests on magnetic metals, MS2's runs in VASP on one structure settled in states up to 0.17 eV per atom apart."], "values": {"formation energy": -0.585}, "minus_measured": {"formation energy": -0.023}, "volume_above_measured_percent": -1.7, "magnetic_order": "antiferromagnetic", "notes_on_the_results": {"notes": ["Its formation energy is from ferromagnetic fcc Co (space group Fm-3m, not its usual form), hcp Ti (space group P6_3/mmc) and α-Ga (space group Cmce)."]}}, {"method": "r²SCAN", "program": "our DFT code", "values": {"formation energy": -0.509, "cohesive energy": 4.75}, "minus_measured": {"formation energy": 0.053, "cohesive energy": 0.04}, "volume_above_measured_percent": -1.6, "magnetic_order": "antiferromagnetic", "vCPU_hours": 0.47, "longest_run": "Our DFT code, r²SCAN single point (8 atoms, 864 k-points, spin-polarised): 60 s on 4 vCPUs (Intel Xeon)", "notes_on_the_results": {"notes": ["Its formation energy is from ferromagnetic fcc Co (space group Fm-3m, lower in r²SCAN than its usual form), ω-Ti (space group P6/mmm, lower in r²SCAN than its usual form) and α-Ga (space group Cmce)."]}}, {"method": "r²SCAN", "program": "VASP 6.6.1", "values": {"formation energy": -0.509, "cohesive energy": 4.73}, "minus_measured": {"formation energy": 0.053, "cohesive energy": 0.02}, "volume_above_measured_percent": -1.6, "magnetic_order": "antiferromagnetic", "notes_on_the_results": {"notes": ["Its formation energy is from ferromagnetic fcc Co (space group Fm-3m, lower in r²SCAN than its usual form), ω-Ti (space group P6/mmm, lower in r²SCAN than its usual form) and α-Ga (space group Cmce)."]}}, {"method": "r²SCAN", "program": "ABINIT 10.8.3", "values": {"formation energy": -0.508}, "minus_measured": {"formation energy": 0.054}, "volume_above_measured_percent": -1.1, "magnetic_order": "antiferromagnetic", "notes_on_the_results": {"notes": ["Its formation energy is from ferromagnetic fcc Co (space group Fm-3m, lower in r²SCAN than its usual form), ω-Ti (space group P6/mmm, lower in r²SCAN than its usual form) and α-Ga (space group Cmce)."]}}, {"method": "r²SCAN+D3", "program": "our DFT code", "values": {"formation energy": -0.537}, "minus_measured": {"formation energy": 0.025}, "volume_above_measured_percent": -3.3, "magnetic_order": "antiferromagnetic", "vCPU_hours": 0.45, "longest_run": "Our DFT code, r²SCAN+D3 single point with band energies (8 atoms, 864 k-points, bands at 207 k-points, spin-polarised): 42 s on 16 vCPUs (Intel Xeon)"}, {"method": "r²SCAN+D4", "program": "our DFT code", "values": {"formation energy": -0.522}, "minus_measured": {"formation energy": 0.04}, "volume_above_measured_percent": -2.5, "magnetic_order": "antiferromagnetic", "vCPU_hours": 0.42, "longest_run": "Our DFT code, r²SCAN+D4 single point (4 atoms, 9×9×9 k-mesh, spin-polarised, light settings): 62 s on 4 vCPUs (Intel Xeon)"}, {"method": "r²SCAN+rVV10", "program": "our DFT code", "values": {"formation energy": -0.522, "cohesive energy": 5.0}, "minus_measured": {"formation energy": 0.04, "cohesive energy": 0.29}, "volume_above_measured_percent": -2.5, "magnetic_order": "antiferromagnetic", "vCPU_hours": 0.35, "longest_run": "Our DFT code, r²SCAN+rVV10 single point (8 atoms, 432 k-points, spin-polarised, light settings): 25 s on 4 vCPUs (Intel Xeon)", "notes_on_the_results": {"notes": ["Its formation energy is from ferromagnetic fcc Co (space group Fm-3m, lower in r²SCAN+rVV10 than its usual form), ω-Ti (space group P6/mmm, lower in r²SCAN+rVV10 than its usual form) and α-Ga (space group Cmce)."]}}], "hybrid functionals": [{"method": "B3LYP", "program": "our DFT code", "values": {}, "minus_measured": {}, "volume_above_measured_percent": 4.0, "magnetic_order": "antiferromagnetic", "vCPU_hours": 6.2, "longest_run": "Our DFT code, B3LYP relaxation (8 atoms, 216 k-points, spin-polarised, 5 steps): 9.2 min on 16 vCPUs (AMD EPYC)"}, {"method": "HSE06", "program": "our DFT code", "values": {"formation energy": -0.541}, "minus_measured": {"formation energy": 0.021}, "volume_above_measured_percent": 1.9, "magnetic_order": "antiferromagnetic", "vCPU_hours": 8.2, "longest_run": "Our DFT code, HSE06 relaxation (8 atoms, 216 k-points, spin-polarised, 5 steps): 21 min on 16 vCPUs (Intel Xeon)", "notes_on_the_results": {"notes": ["Its formation energy is from ferromagnetic fcc Co (space group Fm-3m; HSE06 puts this form 146 meV per atom lower than hcp Co), ω-Ti (space group P6/mmm, ferrimagnetic in the lowest state that our search found in HSE06, unlike the real metal; HSE06 puts this form 38 meV per atom lower than hcp Ti) and α-Ga (space group Cmce)."]}}, {"method": "HSE06+D3", "program": "our DFT code", "values": {"formation energy": -0.614}, "minus_measured": {"formation energy": -0.052}, "volume_above_measured_percent": -3.4, "magnetic_order": "antiferromagnetic", "vCPU_hours": 4.1, "longest_run": "Our DFT code, HSE06+D3 relaxation (8 atoms, 216 k-points, spin-polarised, 4 steps): 4.0 min on 16 vCPUs (AMD EPYC)", "notes_on_the_results": {"notes": ["Its formation energy is from ferromagnetic fcc Co (space group Fm-3m; HSE06+D3 puts this form 180 meV per atom lower than hcp Co), ω-Ti (space group P6/mmm, ferrimagnetic in the lowest state that our search found in HSE06+D3, unlike the real metal; HSE06+D3 puts this form 37 meV per atom lower than hcp Ti) and α-Ga (space group Cmce)."]}}, {"method": "HSEsol", "program": "our DFT code", "values": {"formation energy": -0.572}, "minus_measured": {"formation energy": -0.01}, "volume_above_measured_percent": -2.0, "magnetic_order": "antiferromagnetic", "vCPU_hours": 6.7, "longest_run": "Our DFT code, HSEsol relaxation (8 atoms, 216 k-points, spin-polarised, 4 steps): 13 min on 16 vCPUs (AMD EPYC)", "notes_on_the_results": {"notes": ["Its formation energy is from ferromagnetic fcc Co (space group Fm-3m; HSEsol puts this form 172 meV per atom lower than hcp Co), ω-Ti (space group P6/mmm, ferrimagnetic in the lowest state that our search found in HSEsol, unlike the real metal; HSEsol puts this form 27 meV per atom lower than hcp Ti) and α-Ga (space group Cmce)."]}}, {"method": "PBE0", "program": "our DFT code", "values": {}, "minus_measured": {}, "volume_above_measured_percent": 1.7, "magnetic_order": "antiferromagnetic", "vCPU_hours": 11, "longest_run": "Our DFT code, PBE0 relaxation (8 atoms, 216 k-points, spin-polarised, 5 steps): 23 min on 16 vCPUs (Intel Xeon)"}, {"method": "r²SCAN0", "program": "our DFT code", "values": {}, "minus_measured": {}, "volume_above_measured_percent": 2.2, "magnetic_order": "antiferromagnetic", "vCPU_hours": 10, "longest_run": "Our DFT code, r²SCAN0 single point (8 atoms, 216 k-points, spin-polarised): 8.5 min on 16 vCPUs (Intel Xeon)", "notes_on_the_results": {"notes": ["Its formation energy is from hcp Co (space group P6_3/mmc, antiferromagnetic in the lowest state that our search found in r²SCAN0, unlike the real metal), ω-Ti (space group P6/mmm; r²SCAN0 puts this form 25 meV per atom lower than hcp Ti) and α-Ga (space group Cmce)."]}}, {"method": "r²SCANh", "program": "our DFT code", "values": {}, "minus_measured": {}, "volume_above_measured_percent": -0.1, "magnetic_order": "antiferromagnetic", "vCPU_hours": 4.4, "longest_run": "Our DFT code, r²SCANh relaxation (8 atoms, 216 k-points, spin-polarised, 4 steps): 5.1 min on 16 vCPUs (AMD EPYC)"}], "the RPA": [{"method": "RPA", "program": "VASP 6.6.1", "structure_from": "r²SCAN", "magnetic_order_of_its_ground_state": "antiferromagnetic", "qualified_as": {"formation energy": "from ferromagnetic hcp Co and hcp Ti"}, "uncertainty_of_the_calculation": {"formation energy": 0.05, "cohesive energy": 0.34}, "notes": ["In our two tests on magnetic alloys the RPA was no surer than r²SCAN: both came within 0.02 eV per atom of CoPt's measured formation enthalpy, and bound FePt about 0.1 too strongly.", "The RPA's orbitals, r²SCAN's and not PBEsol's, were chosen here partly because they matched measured energies and volumes slightly better, in tests that may have included this crystal."], "values": {"formation energy": -0.42, "cohesive energy": 4.36}, "minus_measured": {"formation energy": 0.14, "cohesive energy": -0.35}}]}, "without_a_value": [{"methods": ["SCAN in VASP"], "why": "Our set-up doesn't run it."}, {"methods": ["PBE+U in our DFT code"], "why": "Our set-up doesn't run it: PBE+U's Hubbard U and elements' energies were fitted to oxides, and don't hold in an alloy."}, {"methods": ["revTPSS in VASP", "OFR2 in VASP"], "why": "It gave no result. The electrons settled in another state when the bands were calculated."}, {"methods": ["r²SCAN-L in VASP"], "why": "It gave no result. The electrons did not reach self-consistency."}, {"methods": ["AFQMC on cohesion, on r²SCAN in our DFT code"], "why": "Our set-up doesn't run it: As it's set up here, AFQMC walks closed shells at one k-point, so it takes only an insulator without moments, and this crystal isn't one."}, {"methods": ["diffusion Monte Carlo on cohesion, on r²SCAN in our DFT code"], "why": "Our set-up doesn't run it: As it's set up here, diffusion Monte Carlo takes only an insulator without moments, and this crystal isn't one."}]}